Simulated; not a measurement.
{"formula": "MnPtGa", "space_group": "P6_3/mmc", "property": "cell", "units": {"volume": "Å³ per atom", "a": "Å", "c": "Å"}, "notes": ["The measured volume is a single paper's, mostly at room temperature, and other papers' can differ from it by 1 or 2%.", "A calculated cell leaves out zero-point and thermal expansion, unless its method names them.", "The starting structure is a measured one from the Crystallography Open Database, with 6 atoms in the primitive cell.", "Each ground state has the lowest of a few collinear magnetic orders, which needn't be the real crystal's.", "A method without structure_from relaxed the crystal itself. Its time sums all of its runs on this crystal, with any search of magnetic orders. A method with structure_from starts from that ground state, whose runs its time leaves out, and so does one with relaxed_again_from, which then relaxes the crystal by its own method. Runs on elements and free atoms, which many crystals share, are mostly left out too. Machines differ, so like runs' times can differ severalfold. K-points are counted before symmetry."], "measured": [{"quantity": "volume", "value": 15.08, "conditions": "at an unlisted temperature", "source": "Journal of the Less-Common Metals 99, 125, 1984; COD 1523336"}, {"quantity": "a", "value": 4.328, "conditions": "at an unlisted temperature", "source": "Journal of the Less-Common Metals 99, 125, 1984; COD 1523336"}, {"quantity": "c", "value": 5.576, "conditions": "at an unlisted temperature", "source": "Journal of the Less-Common Metals 99, 125, 1984; COD 1523336"}], "calculated": {"learned potentials": [{"method": "MACE-MPA-0 (a learned potential that was trained on PBE), at its own relaxed structure and not DFT's", "program": "UPET 0.3.1; MACE 0.3.16; ASE 3.30", "calculation": "a look by learned potentials", "values": {"volume": 15.08}, "minus_measured": {"volume": 0.0}, "vCPU_hours": 0.52, "longest_run": "The learned potentials MACE-MPA-0, PET-MAD, PET-OMat and PET-OMATPES, relaxation in each (48 atoms): 76 s on 4 vCPUs (AMD EPYC)", "time_is_shared_with": ["PET-OMATPES", "PET-OMat"]}, {"method": "PET-OMat (a learned potential that was trained on PBE), at its own relaxed structure and not DFT's", "program": "UPET 0.3.1; MACE 0.3.16; ASE 3.30", "calculation": "a look by learned potentials", "values": {"volume": 15.08}, "minus_measured": {"volume": 0.0}, "vCPU_hours": 0.52, "longest_run": "The learned potentials MACE-MPA-0, PET-MAD, PET-OMat and PET-OMATPES, relaxation in each (48 atoms): 76 s on 4 vCPUs (AMD EPYC)", "time_is_shared_with": ["PET-OMATPES", "MACE-MPA-0"]}, {"method": "PET-OMATPES (a learned potential that was trained on r²SCAN), at its own relaxed structure and not DFT's", "program": "UPET 0.3.1; MACE 0.3.16; ASE 3.30", "calculation": "a look by learned potentials", "values": {"volume": 15.11}, "minus_measured": {"volume": 0.03}, "vCPU_hours": 0.52, "longest_run": "The learned potentials MACE-MPA-0, PET-MAD, PET-OMat and PET-OMATPES, relaxation in each (48 atoms): 76 s on 4 vCPUs (AMD EPYC)", "time_is_shared_with": ["PET-OMat", "MACE-MPA-0"]}], "the local density approximation": [{"method": "LDA", "program": "our DFT code", "values": {"volume": 13.69, "a": 4.249, "c": 5.255}, "minus_measured": {"volume": -1.39, "a": -0.079, "c": -0.321}, "volume_above_measured_percent": -9.2, "magnetic_order": "ferromagnetic", "vCPU_hours": 0.32, "longest_run": "Our DFT code, LDA single point (12 atoms, 720 k-points, spin-polarised): 32 s on 4 vCPUs (AMD EPYC)"}], "GGAs": [{"method": "AM05", "program": "VASP 6.6.1", "values": {"volume": 14.26, "a": 4.284, "c": 5.383}, "minus_measured": {"volume": -0.82, "a": -0.044, "c": -0.193}, "volume_above_measured_percent": -5.4, "magnetic_order": "antiferromagnetic"}, {"method": "BLYP", "program": "our DFT code", "values": {"volume": 16.03, "a": 4.398, "c": 5.741}, "minus_measured": {"volume": 0.95, "a": 0.07, "c": 0.165}, "volume_above_measured_percent": 6.3, "magnetic_order": "antiferromagnetic", "vCPU_hours": 0.46, "longest_run": "Our DFT code, BLYP single point (12 atoms, 605 k-points, spin-polarised): 29 s on 4 vCPUs (AMD EPYC)"}, {"method": "PBE", "program": "VASP 6.6.1", "values": {"volume": 15.09, "a": 4.347, "c": 5.534}, "minus_measured": {"volume": 0.01, "a": 0.019, "c": -0.042}, "volume_above_measured_percent": 0.1, "magnetic_order": "antiferromagnetic"}, {"method": "PBE", "program": "our DFT code", "values": {"volume": 15.07, "a": 4.344, "c": 5.531}, "minus_measured": {"volume": -0.01, "a": 0.016, "c": -0.045}, "volume_above_measured_percent": -0.1, "magnetic_order": "antiferromagnetic", "vCPU_hours": 0.64, "longest_run": "Our DFT code, PBE single point (6 atoms, 1,440 k-points, spin-polarised): 63 s on 4 vCPUs (Intel Xeon)"}, {"method": "PBEsol", "program": "our DFT code", "values": {"volume": 14.31, "a": 4.289, "c": 5.39}, "minus_measured": {"volume": -0.77, "a": -0.039, "c": -0.186}, "volume_above_measured_percent": -5.1, "magnetic_order": "antiferromagnetic", "vCPU_hours": 0.66, "longest_run": "Our DFT code, PBEsol single point (12 atoms, 720 k-points, spin-polarised): 38 s on 4 vCPUs (AMD EPYC)"}, {"method": "PBEsol", "program": "VASP 6.6.1", "values": {"volume": 14.34, "a": 4.289, "c": 5.399}, "minus_measured": {"volume": -0.74, "a": -0.039, "c": -0.177}, "volume_above_measured_percent": -4.9, "magnetic_order": "antiferromagnetic"}, {"method": "revPBE", "program": "our DFT code", "values": {"volume": 15.46, "a": 4.374, "c": 5.6}, "minus_measured": {"volume": 0.38, "a": 0.046, "c": 0.024}, "volume_above_measured_percent": 2.6, "magnetic_order": "antiferromagnetic", "vCPU_hours": 0.62, "longest_run": "Our DFT code, revPBE single point (12 atoms, 224 k-points, spin-polarised, light settings): 52 s on 4 vCPUs (Intel Xeon)"}, {"method": "RPBE", "program": "our DFT code", "values": {"volume": 15.6, "a": 4.384, "c": 5.623}, "minus_measured": {"volume": 0.52, "a": 0.056, "c": 0.047}, "volume_above_measured_percent": 3.5, "magnetic_order": "antiferromagnetic", "vCPU_hours": 0.46, "longest_run": "Our DFT code, RPBE single point (12 atoms, 605 k-points, spin-polarised): 29 s on 4 vCPUs (AMD EPYC)"}], "GGAs with dispersion forces": [{"method": "BEEF-vdW", "program": "VASP 6.6.1", "values": {"volume": 15.55, "a": 4.384, "c": 5.604}, "minus_measured": {"volume": 0.47, "a": 0.056, "c": 0.028}, "volume_above_measured_percent": 3.1, "magnetic_order": "antiferromagnetic, undecided"}, {"method": "optB86b-vdW", "program": "VASP 6.6.1", "values": {"volume": 14.74, "a": 4.321, "c": 5.471}, "minus_measured": {"volume": -0.34, "a": -0.007, "c": -0.105}, "volume_above_measured_percent": -2.2, "magnetic_order": "antiferromagnetic"}, {"method": "optB88-vdW", "program": "VASP 6.6.1", "values": {"volume": 15.06, "a": 4.345, "c": 5.529}, "minus_measured": {"volume": -0.02, "a": 0.017, "c": -0.047}, "volume_above_measured_percent": -0.1, "magnetic_order": "antiferromagnetic"}, {"method": "PBE+D3", "program": "our DFT code", "values": {"volume": 14.51, "a": 4.305, "c": 5.423}, "minus_measured": {"volume": -0.57, "a": -0.023, "c": -0.153}, "volume_above_measured_percent": -3.8, "magnetic_order": "antiferromagnetic", "vCPU_hours": 0.53, "longest_run": "Our DFT code, PBE+D3 single point (12 atoms, 256 k-points, spin-polarised, light settings): 73 s on 4 vCPUs (Intel Xeon)"}, {"method": "rev-vdW-DF2", "program": "VASP 6.6.1", "values": {"volume": 14.78, "a": 4.325, "c": 5.476}, "minus_measured": {"volume": -0.3, "a": -0.003, "c": -0.1}, "volume_above_measured_percent": -1.9, "magnetic_order": "antiferromagnetic"}, {"method": "revPBE+D3", "program": "our DFT code", "values": {"volume": 14.34, "a": 4.295, "c": 5.388}, "minus_measured": {"volume": -0.74, "a": -0.033, "c": -0.188}, "volume_above_measured_percent": -4.9, "magnetic_order": "antiferromagnetic", "vCPU_hours": 0.58, "longest_run": "Our DFT code, revPBE+D3 single point (12 atoms, 720 k-points, spin-polarised): 34 s on 4 vCPUs (AMD EPYC)"}, {"method": "rVV10", "program": "VASP 6.6.1", "values": {"volume": 15.4, "a": 4.379, "c": 5.565}, "minus_measured": {"volume": 0.32, "a": 0.051, "c": -0.011}, "volume_above_measured_percent": 2.2, "magnetic_order": "antiferromagnetic"}, {"method": "vdW-DF-cx", "program": "VASP 6.6.1", "values": {"volume": 14.51, "a": 4.305, "c": 5.427}, "minus_measured": {"volume": -0.57, "a": -0.023, "c": -0.149}, "volume_above_measured_percent": -3.7, "magnetic_order": "antiferromagnetic"}, {"method": "vdW-DF2", "program": "VASP 6.6.1", "values": {"volume": 16.66, "a": 4.464, "c": 5.792}, "minus_measured": {"volume": 1.58, "a": 0.136, "c": 0.216}, "volume_above_measured_percent": 10.5, "magnetic_order": "antiferromagnetic"}, {"method": "vdW-DF3-opt2", "program": "VASP 6.6.1", "values": {"volume": 14.7, "a": 4.32, "c": 5.458}, "minus_measured": {"volume": -0.38, "a": -0.008, "c": -0.118}, "volume_above_measured_percent": -2.5, "magnetic_order": "antiferromagnetic"}], "meta-GGAs": [{"method": "LAK", "program": "VASP 6.6.1", "values": {"volume": 15.81, "a": 4.38, "c": 5.708}, "minus_measured": {"volume": 0.73, "a": 0.052, "c": 0.132}, "volume_above_measured_percent": 4.8, "magnetic_order": "ferromagnetic, undecided"}, {"method": "MS2", "program": "VASP 6.6.1", "notes": ["In our tests on magnetic metals, MS2's runs in VASP on one structure settled in states up to 0.17 eV per atom apart."], "values": {"volume": 14.66, "a": 4.306, "c": 5.479}, "minus_measured": {"volume": -0.42, "a": -0.022, "c": -0.097}, "volume_above_measured_percent": -2.8, "magnetic_order": "antiferromagnetic"}, {"method": "OFR2", "program": "VASP 6.6.1", "values": {"volume": 14.6, "a": 4.294, "c": 5.486}, "minus_measured": {"volume": -0.48, "a": -0.034, "c": -0.09}, "volume_above_measured_percent": -3.1, "magnetic_order": "antiferromagnetic"}, {"method": "revTPSS", "program": "VASP 6.6.1", "values": {"volume": 14.46, "a": 4.298, "c": 5.423}, "minus_measured": {"volume": -0.62, "a": -0.03, "c": -0.153}, "volume_above_measured_percent": -4.1, "magnetic_order": "antiferromagnetic"}, {"method": "r²SCAN", "program": "our DFT code", "values": {"volume": 15.06, "a": 4.326, "c": 5.577}, "minus_measured": {"volume": -0.02, "a": -0.002, "c": 0.001}, "volume_above_measured_percent": -0.1, "magnetic_order": "ferromagnetic", "vCPU_hours": 1.3, "longest_run": "Our DFT code, r²SCAN single point (24 atoms, 324 k-points, spin-polarised): 1.9 min on 16 vCPUs (Intel Xeon)"}, {"method": "r²SCAN", "program": "VASP 6.6.1", "values": {"volume": 15.1, "a": 4.322, "c": 5.601}, "minus_measured": {"volume": 0.02, "a": -0.006, "c": 0.025}, "volume_above_measured_percent": 0.2, "magnetic_order": "ferromagnetic"}, {"method": "r²SCAN", "program": "ABINIT 10.8.3", "values": {"volume": 15.11, "a": 4.328, "c": 5.588}, "minus_measured": {"volume": 0.03, "a": 0.0, "c": 0.012}, "volume_above_measured_percent": 0.2, "magnetic_order": "ferromagnetic"}, {"method": "r²SCAN+D3", "program": "our DFT code", "values": {"volume": 14.83, "a": 4.309, "c": 5.534}, "minus_measured": {"volume": -0.25, "a": -0.019, "c": -0.042}, "volume_above_measured_percent": -1.6, "magnetic_order": "ferromagnetic", "vCPU_hours": 0.66, "longest_run": "Our DFT code, r²SCAN+D3 single point (12 atoms, 256 k-points, spin-polarised, light settings): 31 s on 16 vCPUs (Intel Xeon)"}, {"method": "r²SCAN+D4", "program": "our DFT code", "values": {"volume": 14.91, "a": 4.314, "c": 5.548}, "minus_measured": {"volume": -0.17, "a": -0.014, "c": -0.028}, "volume_above_measured_percent": -1.1, "magnetic_order": "ferromagnetic", "vCPU_hours": 0.79, "longest_run": "Our DFT code, r²SCAN+D4 relaxation (24 atoms, 324 k-points, spin-polarised, 5 steps): 37 s on 16 vCPUs (AMD EPYC)"}, {"method": "r²SCAN+rVV10", "program": "our DFT code", "values": {"volume": 14.87, "a": 4.312, "c": 5.541}, "minus_measured": {"volume": -0.21, "a": -0.016, "c": -0.035}, "volume_above_measured_percent": -1.3, "magnetic_order": "ferromagnetic", "vCPU_hours": 0.6, "longest_run": "Our DFT code, r²SCAN+rVV10 relaxation (6 atoms, 1,296 k-points, spin-polarised, 5 steps): 21 s on 16 vCPUs (Intel Xeon)"}, {"method": "SCAN", "program": "VASP 6.6.1", "values": {"volume": 14.77, "a": 4.297, "c": 5.544}, "minus_measured": {"volume": -0.31, "a": -0.031, "c": -0.032}, "volume_above_measured_percent": -2.0, "magnetic_order": "antiferromagnetic"}], "hybrid functionals": [{"method": "B3LYP", "program": "our DFT code", "values": {"volume": 16.16, "a": 4.403, "c": 5.775}, "minus_measured": {"volume": 1.08, "a": 0.075, "c": 0.199}, "volume_above_measured_percent": 7.2, "magnetic_order": "ferromagnetic, undecided", "vCPU_hours": 10, "longest_run": "Our DFT code, B3LYP relaxation (24 atoms, 12 k-points, spin-polarised, 6 steps): 18 min on 16 vCPUs (AMD EPYC)"}, {"method": "HSE06", "program": "our DFT code", "values": {"volume": 15.5, "a": 4.363, "c": 5.64}, "minus_measured": {"volume": 0.42, "a": 0.035, "c": 0.064}, "volume_above_measured_percent": 2.8, "magnetic_order": "ferromagnetic, undecided", "vCPU_hours": 7.0, "longest_run": "Our DFT code, HSE06 relaxation (24 atoms, 12 k-points, spin-polarised, 5 steps): 13 min on 16 vCPUs (AMD EPYC)"}, {"method": "HSE06+D3", "program": "our DFT code", "values": {"volume": 14.69, "a": 4.318, "c": 5.46}, "minus_measured": {"volume": -0.39, "a": -0.01, "c": -0.116}, "volume_above_measured_percent": -2.5, "magnetic_order": "ferromagnetic", "vCPU_hours": 2.9, "longest_run": "Our DFT code, HSE06+D3 relaxation (6 atoms, 180 k-points, spin-polarised, 4 steps): 2.3 min on 16 vCPUs (AMD EPYC)"}, {"method": "HSEsol", "program": "our DFT code", "values": {"volume": 15.04, "a": 4.325, "c": 5.57}, "minus_measured": {"volume": -0.04, "a": -0.003, "c": -0.006}, "volume_above_measured_percent": -0.2, "magnetic_order": "ferromagnetic, undecided", "vCPU_hours": 5.9, "longest_run": "Our DFT code, HSEsol relaxation (24 atoms, 12 k-points, spin-polarised, 4 steps): 8.6 min on 16 vCPUs (AMD EPYC)"}, {"method": "PBE0", "program": "our DFT code", "values": {"volume": 15.49, "a": 4.366, "c": 5.632}, "minus_measured": {"volume": 0.41, "a": 0.038, "c": 0.056}, "volume_above_measured_percent": 2.8, "magnetic_order": "ferromagnetic, undecided", "vCPU_hours": 9.8, "longest_run": "Our DFT code, PBE0 relaxation (24 atoms, 12 k-points, spin-polarised, 5 steps): 12 min on 16 vCPUs (AMD EPYC)"}, {"method": "r²SCAN0", "program": "our DFT code", "values": {"volume": 15.36, "a": 4.349, "c": 5.627}, "minus_measured": {"volume": 0.28, "a": 0.021, "c": 0.051}, "volume_above_measured_percent": 1.9, "magnetic_order": "ferromagnetic, undecided", "vCPU_hours": 11, "longest_run": "Our DFT code, r²SCAN0 relaxation (24 atoms, 12 k-points, spin-polarised, 5 steps): 21 min on 16 vCPUs (AMD EPYC)"}, {"method": "r²SCANh", "program": "our DFT code", "values": {"volume": 15.27, "a": 4.341, "c": 5.612}, "minus_measured": {"volume": 0.19, "a": 0.013, "c": 0.036}, "volume_above_measured_percent": 1.3, "magnetic_order": "ferromagnetic, undecided", "vCPU_hours": 7.5, "longest_run": "Our DFT code, r²SCANh relaxation (24 atoms, 12 k-points, spin-polarised, 4 steps): 8.7 min on 16 vCPUs (AMD EPYC)"}]}, "without_a_value": [{"methods": ["PBE+U in our DFT code"], "why": "Our set-up doesn't run it: PBE+U's Hubbard U and elements' energies were fitted to oxides, and don't hold in an alloy."}, {"methods": ["r²SCAN-L in VASP"], "why": "Our set-up doesn't run it."}]}